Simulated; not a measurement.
{"formula": "Si2ON2", "space_group": "Cmc2_1", "property": "cell", "units": {"volume": "Å³ per atom", "a": "Å", "b": "Å", "c": "Å"}, "notes": ["The measured volume is a single paper's, mostly at room temperature, and other papers' can differ from it by 1 or 2%.", "A calculated cell leaves out zero-point and thermal expansion, unless its method names them.", "The starting structure is a measured one from the Crystallography Open Database, with 10 atoms in the primitive cell.", "A method without structure_from relaxed the crystal itself. Its time sums all of its runs on this crystal, with any search of magnetic orders. A method with structure_from starts from that ground state, whose runs its time leaves out, and so does one with relaxed_again_from, which then relaxes the crystal by its own method. Runs on elements and free atoms, which many crystals share, are mostly left out too. Machines differ, so like runs' times can differ severalfold. K-points are counted before symmetry."], "measured": [{"quantity": "volume", "value": 11.81, "conditions": "at an unlisted temperature", "source": "Sjöberg et al., Acta Crystallographica C, 1991; COD 2000185"}, {"quantity": "a", "value": 8.872, "conditions": "at an unlisted temperature", "source": "Sjöberg et al., Acta Crystallographica C, 1991; COD 2000185"}, {"quantity": "b", "value": 5.492, "conditions": "at an unlisted temperature", "source": "Sjöberg et al., Acta Crystallographica C, 1991; COD 2000185"}, {"quantity": "c", "value": 4.849, "conditions": "at an unlisted temperature", "source": "Sjöberg et al., Acta Crystallographica C, 1991; COD 2000185"}], "calculated": {"the local density approximation": [{"method": "LDA", "program": "our DFT code", "values": {"volume": 11.74, "a": 8.86, "b": 5.482, "c": 4.833}, "minus_measured": {"volume": -0.07, "a": -0.012, "b": -0.01, "c": -0.016}, "volume_above_measured_percent": -0.6, "vCPU_hours": 0.047, "longest_run": "Our DFT code, LDA single point with band energies (10 atoms, 96 k-points, bands at 100 k-points): 13 s on 4 vCPUs (AMD EPYC)"}], "GGAs": [{"method": "AM05", "program": "VASP 6.6.1", "values": {"volume": 12.02, "a": 8.932, "b": 5.525, "c": 4.872}, "minus_measured": {"volume": 0.21, "a": 0.06, "b": 0.033, "c": 0.023}, "volume_above_measured_percent": 1.8}, {"method": "BLYP", "program": "our DFT code", "values": {"volume": 12.37, "a": 8.989, "b": 5.581, "c": 4.931}, "minus_measured": {"volume": 0.56, "a": 0.117, "b": 0.089, "c": 0.082}, "volume_above_measured_percent": 4.7, "vCPU_hours": 0.041, "longest_run": "Our DFT code, BLYP single point with band energies (10 atoms, 72 k-points, bands at 100 k-points): 11 s on 4 vCPUs (AMD EPYC)"}, {"method": "PBE", "program": "our DFT code", "values": {"volume": 12.17, "a": 8.962, "b": 5.549, "c": 4.896}, "minus_measured": {"volume": 0.36, "a": 0.09, "b": 0.057, "c": 0.047}, "volume_above_measured_percent": 3.1, "vCPU_hours": 0.031, "longest_run": "Our DFT code, PBE relaxation (10 atoms, 72 k-points, 6 steps): 6 s on 4 vCPUs (AMD EPYC)"}, {"method": "PBEsol", "program": "our DFT code", "values": {"volume": 11.97, "a": 8.919, "b": 5.518, "c": 4.865}, "minus_measured": {"volume": 0.16, "a": 0.047, "b": 0.026, "c": 0.016}, "volume_above_measured_percent": 1.4, "vCPU_hours": 0.034, "longest_run": "Our DFT code, PBEsol relaxation (10 atoms, 72 k-points, 6 steps): 7 s on 4 vCPUs (AMD EPYC)"}, {"method": "revPBE", "program": "our DFT code", "values": {"volume": 12.34, "a": 9.001, "b": 5.573, "c": 4.919}, "minus_measured": {"volume": 0.53, "a": 0.129, "b": 0.081, "c": 0.07}, "volume_above_measured_percent": 4.4, "vCPU_hours": 0.044, "longest_run": "Our DFT code, revPBE single point with band energies (10 atoms, 72 k-points, bands at 100 k-points): 12 s on 4 vCPUs (AMD EPYC)"}, {"method": "RPBE", "program": "our DFT code", "values": {"volume": 12.38, "a": 9.011, "b": 5.579, "c": 4.925}, "minus_measured": {"volume": 0.57, "a": 0.139, "b": 0.087, "c": 0.076}, "volume_above_measured_percent": 4.8, "vCPU_hours": 0.046, "longest_run": "Our DFT code, RPBE single point with band energies (10 atoms, 72 k-points, bands at 100 k-points): 13 s on 4 vCPUs (AMD EPYC)"}, {"method": "PBEsol, at 300 K with vibrations, on the crystal relaxed again in that", "program": "Our DFT code; the learned potential PET-OMAD; the learned potential PET-MAD; the learned potential PET-OMat", "relaxed_again_from": "r²SCAN", "calculation": "quasi-harmonic phonons", "notes": ["Learned potentials only chose its wavevectors and screened its stability."], "values": {"volume": 12.07}, "details": {"volume": "and 11.97 without them"}, "minus_measured": {"volume": 0.26}, "vCPU_hours": 2.2, "longest_run": "Our DFT code, PBEsol single point (40 atoms, 24 k-points): 27 s on 4 vCPUs (AMD EPYC)"}], "GGAs with dispersion forces": [{"method": "BEEF-vdW", "program": "VASP 6.6.1", "values": {"volume": 12.04, "a": 8.939, "b": 5.517, "c": 4.883}, "minus_measured": {"volume": 0.23, "a": 0.067, "b": 0.025, "c": 0.034}, "volume_above_measured_percent": 1.9}, {"method": "optB86b-vdW", "program": "VASP 6.6.1", "values": {"volume": 11.96, "a": 8.927, "b": 5.503, "c": 4.871}, "minus_measured": {"volume": 0.15, "a": 0.055, "b": 0.011, "c": 0.022}, "volume_above_measured_percent": 1.3}, {"method": "optB88-vdW", "program": "VASP 6.6.1", "values": {"volume": 12.0, "a": 8.929, "b": 5.508, "c": 4.878}, "minus_measured": {"volume": 0.19, "a": 0.057, "b": 0.016, "c": 0.029}, "volume_above_measured_percent": 1.5}, {"method": "PBE+D3", "program": "our DFT code", "values": {"volume": 11.9, "a": 8.909, "b": 5.494, "c": 4.861}, "minus_measured": {"volume": 0.09, "a": 0.037, "b": 0.002, "c": 0.012}, "volume_above_measured_percent": 0.7, "vCPU_hours": 0.04, "longest_run": "Our DFT code, PBE+D3 relaxation (10 atoms, 72 k-points, 7 steps): 9 s on 4 vCPUs (AMD EPYC)"}, {"method": "rev-vdW-DF2", "program": "VASP 6.6.1", "values": {"volume": 11.98, "a": 8.929, "b": 5.506, "c": 4.873}, "minus_measured": {"volume": 0.17, "a": 0.057, "b": 0.014, "c": 0.024}, "volume_above_measured_percent": 1.4}, {"method": "revPBE+D3", "program": "our DFT code", "values": {"volume": 11.73, "a": 8.885, "b": 5.454, "c": 4.843}, "minus_measured": {"volume": -0.08, "a": 0.013, "b": -0.038, "c": -0.006}, "volume_above_measured_percent": -0.7, "vCPU_hours": 0.043, "longest_run": "Our DFT code, revPBE+D3 single point with band energies (10 atoms, 96 k-points, bands at 100 k-points): 11 s on 4 vCPUs (AMD EPYC)"}, {"method": "rVV10", "program": "VASP 6.6.1", "values": {"volume": 12.12, "a": 8.951, "b": 5.529, "c": 4.897}, "minus_measured": {"volume": 0.31, "a": 0.079, "b": 0.037, "c": 0.048}, "volume_above_measured_percent": 2.6}, {"method": "vdW-DF-cx", "program": "VASP 6.6.1", "values": {"volume": 11.93, "a": 8.924, "b": 5.497, "c": 4.864}, "minus_measured": {"volume": 0.12, "a": 0.052, "b": 0.005, "c": 0.015}, "volume_above_measured_percent": 1.0}, {"method": "vdW-DF2", "program": "VASP 6.6.1", "values": {"volume": 12.33, "a": 8.992, "b": 5.564, "c": 4.93}, "minus_measured": {"volume": 0.52, "a": 0.12, "b": 0.072, "c": 0.081}, "volume_above_measured_percent": 4.4}, {"method": "vdW-DF3-opt2", "program": "VASP 6.6.1", "values": {"volume": 11.95, "a": 8.923, "b": 5.501, "c": 4.869}, "minus_measured": {"volume": 0.14, "a": 0.051, "b": 0.009, "c": 0.02}, "volume_above_measured_percent": 1.2}], "meta-GGAs": [{"method": "LAK", "program": "VASP 6.6.1", "values": {"volume": 11.87, "a": 8.871, "b": 5.502, "c": 4.864}, "minus_measured": {"volume": 0.06, "a": -0.001, "b": 0.01, "c": 0.015}, "volume_above_measured_percent": 0.5}, {"method": "MS2", "program": "VASP 6.6.1", "values": {"volume": 11.84, "a": 8.884, "b": 5.496, "c": 4.849}, "minus_measured": {"volume": 0.03, "a": 0.012, "b": 0.004, "c": 0.0}, "volume_above_measured_percent": 0.2}, {"method": "revTPSS", "program": "VASP 6.6.1", "values": {"volume": 12.04, "a": 8.939, "b": 5.53, "c": 4.87}, "minus_measured": {"volume": 0.23, "a": 0.067, "b": 0.038, "c": 0.021}, "volume_above_measured_percent": 1.9}, {"method": "r²SCAN", "program": "our DFT code", "values": {"volume": 11.87, "a": 8.885, "b": 5.501, "c": 4.856}, "minus_measured": {"volume": 0.06, "a": 0.013, "b": 0.009, "c": 0.007}, "volume_above_measured_percent": 0.5, "vCPU_hours": 0.041, "longest_run": "Our DFT code, r²SCAN relaxation (10 atoms, 72 k-points, 6 steps): 13 s on 4 vCPUs (Intel Xeon Platinum 8259CL)"}, {"method": "r²SCAN", "program": "VASP 6.6.1", "values": {"volume": 11.85, "a": 8.882, "b": 5.499, "c": 4.854}, "minus_measured": {"volume": 0.04, "a": 0.01, "b": 0.007, "c": 0.005}, "volume_above_measured_percent": 0.3}, {"method": "r²SCAN+D3", "program": "our DFT code", "values": {"volume": 11.74, "a": 8.86, "b": 5.476, "c": 4.841}, "minus_measured": {"volume": -0.07, "a": -0.012, "b": -0.016, "c": -0.008}, "volume_above_measured_percent": -0.6, "vCPU_hours": 0.044, "longest_run": "Our DFT code, r²SCAN+D3 single point with band energies (10 atoms, 96 k-points, bands at 100 k-points): 11 s on 4 vCPUs (AMD EPYC)"}, {"method": "r²SCAN+D4", "program": "our DFT code", "values": {"volume": 11.76, "a": 8.863, "b": 5.48, "c": 4.843}, "minus_measured": {"volume": -0.05, "a": -0.009, "b": -0.012, "c": -0.006}, "volume_above_measured_percent": -0.4, "vCPU_hours": 0.047, "longest_run": "Our DFT code, r²SCAN+D4 single point with band energies (10 atoms, 96 k-points, bands at 100 k-points): 11 s on 4 vCPUs (AMD EPYC)"}, {"method": "r²SCAN+rVV10", "program": "our DFT code", "values": {"volume": 11.78, "a": 8.868, "b": 5.482, "c": 4.845}, "minus_measured": {"volume": -0.03, "a": -0.004, "b": -0.01, "c": -0.004}, "volume_above_measured_percent": -0.3, "vCPU_hours": 0.05, "longest_run": "Our DFT code, r²SCAN+rVV10 single point with band energies (10 atoms, 96 k-points, bands at 100 k-points): 19 s on 4 vCPUs (Intel Xeon Platinum 8488C)"}, {"method": "SCAN", "program": "VASP 6.6.1", "values": {"volume": 11.79, "a": 8.867, "b": 5.489, "c": 4.846}, "minus_measured": {"volume": -0.02, "a": -0.005, "b": -0.003, "c": -0.003}, "volume_above_measured_percent": -0.2}, {"method": "r²SCAN, at 300 K with vibrations", "program": "Our DFT code; the learned potential PET-OMAD; the learned potential PET-MAD; the learned potential PET-OMat", "structure_from": "r²SCAN", "calculation": "quasi-harmonic phonons", "notes": ["Learned potentials only chose its wavevectors and screened its stability."], "values": {"volume": 11.96}, "details": {"volume": "and 11.87 without them"}, "minus_measured": {"volume": 0.15}, "vCPU_hours": 4.1, "longest_run": "Our DFT code, r²SCAN single point (40 atoms, 24 k-points): 18 s on 16 vCPUs (Intel Xeon)"}], "hybrid functionals": [{"method": "B3LYP", "program": "our DFT code", "values": {"volume": 12.06, "a": 8.915, "b": 5.536, "c": 4.888}, "minus_measured": {"volume": 0.25, "a": 0.043, "b": 0.044, "c": 0.039}, "volume_above_measured_percent": 2.1, "vCPU_hours": 0.13, "longest_run": "Our DFT code, r²SCAN relaxation (10 atoms, 72 k-points, 6 steps): 13 s on 4 vCPUs (Intel Xeon Platinum 8259CL)"}, {"method": "HSE06", "program": "our DFT code", "values": {"volume": 11.89, "a": 8.888, "b": 5.507, "c": 4.858}, "minus_measured": {"volume": 0.08, "a": 0.016, "b": 0.015, "c": 0.009}, "volume_above_measured_percent": 0.6, "vCPU_hours": 0.16, "longest_run": "Our DFT code, HSE06 relaxation (10 atoms, 36 k-points, 5 steps): 17 s on 16 vCPUs (Intel Xeon)"}, {"method": "HSE06+D3", "program": "our DFT code", "values": {"volume": 11.61, "a": 8.831, "b": 5.451, "c": 4.823}, "minus_measured": {"volume": -0.2, "a": -0.041, "b": -0.041, "c": -0.026}, "volume_above_measured_percent": -1.7, "vCPU_hours": 0.19, "longest_run": "Our DFT code, HSE06+D3 relaxation (10 atoms, 36 k-points, 6 steps): 16 s on 16 vCPUs (AMD EPYC)"}, {"method": "HSEsol", "program": "our DFT code", "values": {"volume": 11.76, "a": 8.858, "b": 5.487, "c": 4.838}, "minus_measured": {"volume": -0.05, "a": -0.014, "b": -0.005, "c": -0.011}, "volume_above_measured_percent": -0.5, "vCPU_hours": 0.41, "longest_run": "Our DFT code, HSEsol relaxation (10 atoms, 36 k-points, 7 steps): 66 s on 16 vCPUs (Intel Xeon)"}, {"method": "PBE0", "program": "our DFT code", "values": {"volume": 11.89, "a": 8.886, "b": 5.508, "c": 4.858}, "minus_measured": {"volume": 0.08, "a": 0.014, "b": 0.016, "c": 0.009}, "volume_above_measured_percent": 0.6, "vCPU_hours": 0.18, "longest_run": "Our DFT code, PBE0 single point (10 atoms, 60 k-points): 15 s on 16 vCPUs (AMD EPYC)"}, {"method": "r²SCAN0", "program": "our DFT code", "values": {"volume": 11.72, "a": 8.845, "b": 5.478, "c": 4.836}, "minus_measured": {"volume": -0.09, "a": -0.027, "b": -0.014, "c": -0.013}, "volume_above_measured_percent": -0.8, "vCPU_hours": 0.23, "longest_run": "Our DFT code, r²SCAN0 single point (10 atoms, 60 k-points): 20 s on 16 vCPUs (Intel Xeon)"}, {"method": "r²SCANh", "program": "our DFT code", "values": {"volume": 11.8, "a": 8.868, "b": 5.492, "c": 4.848}, "minus_measured": {"volume": -0.01, "a": -0.004, "b": 0.0, "c": -0.001}, "volume_above_measured_percent": -0.1, "vCPU_hours": 0.12, "longest_run": "Our DFT code, r²SCAN relaxation (10 atoms, 72 k-points, 6 steps): 13 s on 4 vCPUs (Intel Xeon Platinum 8259CL)"}]}, "without_a_value": [{"methods": ["OFR2 in VASP"], "why": "Our set-up doesn't run it."}, {"methods": ["AFQMC on the volume, on r²SCAN in our DFT code"], "why": "It ran, and gave no value of this that we count. Its report says: Volume by AFQMC: not settled, since its energy and stress in r²SCAN don't follow the volume smoothly, as happens near a transition."}]}